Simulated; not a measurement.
{"formula": "Pt5Se4", "space_group": "P2_1/c", "property": "cell", "units": {"volume": "Å³ per atom", "a": "Å", "b": "Å", "c": "Å", "β": "degrees"}, "notes": ["The measured volume is a single paper's, mostly at room temperature, and other papers' can differ from it by 1 or 2%.", "A calculated cell leaves out zero-point and thermal expansion, unless its method names them.", "The starting structure is a measured one from the Crystallography Open Database, with 18 atoms in the primitive cell.", "The measured cell has been carried to the calculated one's setting, which needn't be its paper's.", "A method without structure_from relaxed the crystal itself. Its time sums all of its runs on this crystal, with any search of magnetic orders. A method with structure_from starts from that ground state, whose runs its time leaves out, and so does one with relaxed_again_from, which then relaxes the crystal by its own method. Runs on elements and free atoms, which many crystals share, are mostly left out too. Machines differ, so like runs' times can differ severalfold. K-points are counted before symmetry."], "measured": [{"quantity": "volume", "value": 18.35, "conditions": "at an unlisted temperature", "source": "Matković and Schubert, Journal of the Less Common Metals, 1977; COD 9012387"}, {"quantity": "a", "value": 6.577, "conditions": "at an unlisted temperature", "source": "Matković and Schubert, Journal of the Less Common Metals, 1977; COD 9012387"}, {"quantity": "b", "value": 4.61, "conditions": "at an unlisted temperature", "source": "Matković and Schubert, Journal of the Less Common Metals, 1977; COD 9012387"}, {"quantity": "c", "value": 11.122, "conditions": "at an unlisted temperature", "source": "Matković and Schubert, Journal of the Less Common Metals, 1977; COD 9012387"}, {"quantity": "β", "value": 101.59, "conditions": "at an unlisted temperature", "source": "Matković and Schubert, Journal of the Less Common Metals, 1977; COD 9012387"}], "calculated": {"learned potentials": [{"method": "MACE-MPA-0 (a learned potential that was trained on PBE), at its own relaxed structure and not DFT's", "program": "UPET 0.3.1; MACE 0.3.16; ASE 3.30", "calculation": "a look by learned potentials", "values": {"volume": 19.25}, "minus_measured": {"volume": 0.9}, "vCPU_hours": 0.28, "longest_run": "The learned potentials MACE-MPA-0, PET-MAD, PET-OMat and PET-OMATPES, relaxation in each (1 atom): 28 s on 4 vCPUs (AMD EPYC)", "time_is_shared_with": ["PET-MAD", "PET-OMATPES", "PET-OMat"]}, {"method": "PET-MAD (a learned potential that was trained on r²SCAN), at its own relaxed structure and not DFT's", "program": "UPET 0.3.1; MACE 0.3.16; ASE 3.30", "calculation": "a look by learned potentials", "values": {"volume": 18.85}, "minus_measured": {"volume": 0.5}, "vCPU_hours": 0.28, "longest_run": "The learned potentials MACE-MPA-0, PET-MAD, PET-OMat and PET-OMATPES, relaxation in each (1 atom): 28 s on 4 vCPUs (AMD EPYC)", "time_is_shared_with": ["PET-OMATPES", "PET-OMat", "MACE-MPA-0"]}, {"method": "PET-OMat (a learned potential that was trained on PBE), at its own relaxed structure and not DFT's", "program": "UPET 0.3.1; MACE 0.3.16; ASE 3.30", "calculation": "a look by learned potentials", "values": {"volume": 19.15}, "minus_measured": {"volume": 0.8}, "vCPU_hours": 0.28, "longest_run": "The learned potentials MACE-MPA-0, PET-MAD, PET-OMat and PET-OMATPES, relaxation in each (1 atom): 28 s on 4 vCPUs (AMD EPYC)", "time_is_shared_with": ["PET-MAD", "PET-OMATPES", "MACE-MPA-0"]}, {"method": "PET-OMATPES (a learned potential that was trained on r²SCAN), at its own relaxed structure and not DFT's", "program": "UPET 0.3.1; MACE 0.3.16; ASE 3.30", "calculation": "a look by learned potentials", "values": {"volume": 18.79}, "minus_measured": {"volume": 0.44}, "vCPU_hours": 0.28, "longest_run": "The learned potentials MACE-MPA-0, PET-MAD, PET-OMat and PET-OMATPES, relaxation in each (1 atom): 28 s on 4 vCPUs (AMD EPYC)", "time_is_shared_with": ["PET-MAD", "PET-OMat", "MACE-MPA-0"]}], "the local density approximation": [{"method": "LDA", "program": "our DFT code", "values": {"volume": 18.0, "a": 6.53, "b": 4.594, "c": 11.019, "β": 101.38}, "minus_measured": {"volume": -0.35, "a": -0.047, "b": -0.016, "c": -0.103, "β": -0.21}, "volume_above_measured_percent": -1.9, "vCPU_hours": 0.73, "longest_run": "Our DFT code, LDA single point with band energies (18 atoms, 150 k-points, bands at 213 k-points): 49 s on 16 vCPUs (Intel Xeon)"}], "GGAs": [{"method": "AM05", "program": "VASP 6.6.1", "values": {"volume": 18.33, "a": 6.548, "b": 4.637, "c": 11.08, "β": 101.3}, "minus_measured": {"volume": -0.02, "a": -0.029, "b": 0.027, "c": -0.042, "β": -0.29}, "volume_above_measured_percent": -0.1}, {"method": "BLYP", "program": "our DFT code", "values": {"volume": 20.54, "a": 6.795, "b": 4.797, "c": 11.585, "β": 101.73}, "minus_measured": {"volume": 2.19, "a": 0.218, "b": 0.187, "c": 0.463, "β": 0.14}, "volume_above_measured_percent": 11.9, "vCPU_hours": 0.63, "longest_run": "Our DFT code, BLYP single point with band energies (18 atoms, 120 k-points, bands at 190 k-points): 51 s on 16 vCPUs (Intel Xeon)"}, {"method": "PBE", "program": "VASP 6.6.1", "values": {"volume": 19.2, "a": 6.669, "b": 4.691, "c": 11.274, "β": 101.5}, "minus_measured": {"volume": 0.85, "a": 0.092, "b": 0.081, "c": 0.152, "β": -0.09}, "volume_above_measured_percent": 4.6}, {"method": "PBE", "program": "our DFT code", "values": {"volume": 19.19, "a": 6.672, "b": 4.686, "c": 11.275, "β": 101.55}, "minus_measured": {"volume": 0.84, "a": 0.095, "b": 0.076, "c": 0.153, "β": -0.04}, "volume_above_measured_percent": 4.6, "vCPU_hours": 0.38, "longest_run": "Our DFT code, PBE relaxation (18 atoms, 120 k-points, 5 steps): 21 s on 16 vCPUs (AMD EPYC)"}, {"method": "PBEsol", "program": "our DFT code", "values": {"volume": 18.37, "a": 6.573, "b": 4.624, "c": 11.094, "β": 101.4}, "minus_measured": {"volume": 0.02, "a": -0.004, "b": 0.014, "c": -0.028, "β": -0.19}, "volume_above_measured_percent": 0.1, "vCPU_hours": 0.58, "longest_run": "Our DFT code, PBEsol relaxation (18 atoms, 120 k-points, 6 steps): 39 s on 16 vCPUs (Intel Xeon)"}, {"method": "PBEsol", "program": "VASP 6.6.1", "values": {"volume": 18.39, "a": 6.558, "b": 4.639, "c": 11.098, "β": 101.28}, "minus_measured": {"volume": 0.04, "a": -0.019, "b": 0.029, "c": -0.024, "β": -0.31}, "volume_above_measured_percent": 0.2}, {"method": "revPBE", "program": "our DFT code", "values": {"volume": 19.49, "a": 6.701, "b": 4.714, "c": 11.338, "β": 101.59}, "minus_measured": {"volume": 1.14, "a": 0.124, "b": 0.104, "c": 0.216, "β": 0.0}, "volume_above_measured_percent": 6.2, "vCPU_hours": 0.5, "longest_run": "Our DFT code, revPBE relaxation (18 atoms, 120 k-points, 6 steps): 29 s on 16 vCPUs (AMD EPYC)"}, {"method": "RPBE", "program": "our DFT code", "values": {"volume": 19.62, "a": 6.713, "b": 4.724, "c": 11.366, "β": 101.62}, "minus_measured": {"volume": 1.27, "a": 0.136, "b": 0.114, "c": 0.244, "β": 0.03}, "volume_above_measured_percent": 6.9, "vCPU_hours": 0.49, "longest_run": "Our DFT code, RPBE relaxation (18 atoms, 120 k-points, 6 steps): 42 s on 16 vCPUs (Intel Xeon)"}], "GGAs with dispersion forces": [{"method": "BEEF-vdW", "program": "VASP 6.6.1", "values": {"volume": 19.72, "a": 6.727, "b": 4.719, "c": 11.414, "β": 101.58}, "minus_measured": {"volume": 1.37, "a": 0.15, "b": 0.109, "c": 0.292, "β": -0.01}, "volume_above_measured_percent": 7.5}, {"method": "optB86b-vdW", "program": "VASP 6.6.1", "values": {"volume": 18.88, "a": 6.641, "b": 4.651, "c": 11.227, "β": 101.42}, "minus_measured": {"volume": 0.53, "a": 0.064, "b": 0.041, "c": 0.105, "β": -0.17}, "volume_above_measured_percent": 2.9}, {"method": "optB88-vdW", "program": "VASP 6.6.1", "values": {"volume": 19.34, "a": 6.684, "b": 4.691, "c": 11.33, "β": 101.47}, "minus_measured": {"volume": 0.99, "a": 0.107, "b": 0.081, "c": 0.208, "β": -0.12}, "volume_above_measured_percent": 5.4}, {"method": "PBE+D3", "program": "our DFT code", "values": {"volume": 18.53, "a": 6.618, "b": 4.62, "c": 11.135, "β": 101.48}, "minus_measured": {"volume": 0.18, "a": 0.041, "b": 0.01, "c": 0.013, "β": -0.11}, "volume_above_measured_percent": 1.0, "vCPU_hours": 0.57, "longest_run": "Our DFT code, PBE+D3 relaxation (18 atoms, 120 k-points, 5 steps): 35 s on 16 vCPUs (Intel Xeon)"}, {"method": "rev-vdW-DF2", "program": "VASP 6.6.1", "values": {"volume": 18.92, "a": 6.645, "b": 4.655, "c": 11.234, "β": 101.42}, "minus_measured": {"volume": 0.57, "a": 0.068, "b": 0.045, "c": 0.112, "β": -0.17}, "volume_above_measured_percent": 3.1}, {"method": "revPBE+D3", "program": "our DFT code", "values": {"volume": 18.23, "a": 6.588, "b": 4.589, "c": 11.074, "β": 101.42}, "minus_measured": {"volume": -0.12, "a": 0.011, "b": -0.021, "c": -0.048, "β": -0.17}, "volume_above_measured_percent": -0.7, "vCPU_hours": 0.59, "longest_run": "Our DFT code, revPBE+D3 single point (18 atoms, 120 k-points, spin-polarised, light settings): 32 s on 16 vCPUs (Intel Xeon)"}, {"method": "rVV10", "program": "VASP 6.6.1", "values": {"volume": 19.97, "a": 6.752, "b": 4.742, "c": 11.456, "β": 101.5}, "minus_measured": {"volume": 1.62, "a": 0.175, "b": 0.132, "c": 0.334, "β": -0.09}, "volume_above_measured_percent": 8.8}, {"method": "vdW-DF-cx", "program": "VASP 6.6.1", "values": {"volume": 18.6, "a": 6.583, "b": 4.644, "c": 11.163, "β": 101.25}, "minus_measured": {"volume": 0.25, "a": 0.006, "b": 0.034, "c": 0.041, "β": -0.34}, "volume_above_measured_percent": 1.3}, {"method": "vdW-DF2", "program": "VASP 6.6.1", "values": {"volume": 21.52, "a": 6.897, "b": 4.855, "c": 11.817, "β": 101.82}, "minus_measured": {"volume": 3.17, "a": 0.32, "b": 0.245, "c": 0.695, "β": 0.23}, "volume_above_measured_percent": 17.3}, {"method": "vdW-DF3-opt2", "program": "VASP 6.6.1", "values": {"volume": 18.86, "a": 6.638, "b": 4.649, "c": 11.22, "β": 101.41}, "minus_measured": {"volume": 0.51, "a": 0.061, "b": 0.039, "c": 0.098, "β": -0.18}, "volume_above_measured_percent": 2.8}], "meta-GGAs": [{"method": "LAK", "program": "VASP 6.6.1", "values": {"volume": 19.83, "a": 6.727, "b": 4.737, "c": 11.443, "β": 101.86}, "minus_measured": {"volume": 1.48, "a": 0.15, "b": 0.127, "c": 0.321, "β": 0.27}, "volume_above_measured_percent": 8.0}, {"method": "MS2", "program": "VASP 6.6.1", "values": {"volume": 18.33, "a": 6.542, "b": 4.634, "c": 11.098, "β": 101.31}, "minus_measured": {"volume": -0.02, "a": -0.035, "b": 0.024, "c": -0.024, "β": -0.28}, "volume_above_measured_percent": -0.1}, {"method": "OFR2", "program": "VASP 6.6.1", "values": {"volume": 18.51, "a": 6.562, "b": 4.645, "c": 11.147, "β": 101.32}, "minus_measured": {"volume": 0.16, "a": -0.015, "b": 0.035, "c": 0.025, "β": -0.27}, "volume_above_measured_percent": 0.9}, {"method": "revTPSS", "program": "VASP 6.6.1", "values": {"volume": 18.52, "a": 6.571, "b": 4.631, "c": 11.168, "β": 101.23}, "minus_measured": {"volume": 0.17, "a": -0.006, "b": 0.021, "c": 0.046, "β": -0.36}, "volume_above_measured_percent": 0.9}, {"method": "r²SCAN", "program": "our DFT code", "values": {"volume": 18.78, "a": 6.622, "b": 4.648, "c": 11.21, "β": 101.6}, "minus_measured": {"volume": 0.43, "a": 0.045, "b": 0.038, "c": 0.088, "β": 0.01}, "volume_above_measured_percent": 2.3, "vCPU_hours": 0.66, "H100_GPU_hours": 0.00088, "longest_run": "Our DFT code, r²SCAN single point with band energies (18 atoms, 144 k-points, bands at 213 k-points): 2.4 min on 4 vCPUs (Intel Xeon Platinum 8259CL)"}, {"method": "r²SCAN", "program": "VASP 6.6.1", "values": {"volume": 18.76, "a": 6.616, "b": 4.65, "c": 11.206, "β": 101.53}, "minus_measured": {"volume": 0.41, "a": 0.039, "b": 0.04, "c": 0.084, "β": -0.06}, "volume_above_measured_percent": 2.2}, {"method": "r²SCAN+D3", "program": "our DFT code", "values": {"volume": 18.49, "a": 6.596, "b": 4.62, "c": 11.145, "β": 101.57}, "minus_measured": {"volume": 0.14, "a": 0.019, "b": 0.01, "c": 0.023, "β": -0.02}, "volume_above_measured_percent": 0.7, "vCPU_hours": 0.45, "longest_run": "Our DFT code, r²SCAN+D3 single point with band energies (18 atoms, 144 k-points, bands at 213 k-points): 25 s on 16 vCPUs (AMD EPYC)"}, {"method": "r²SCAN+D4", "program": "our DFT code", "values": {"volume": 18.59, "a": 6.605, "b": 4.63, "c": 11.168, "β": 101.57}, "minus_measured": {"volume": 0.24, "a": 0.028, "b": 0.02, "c": 0.046, "β": -0.02}, "volume_above_measured_percent": 1.3, "vCPU_hours": 0.7, "longest_run": "Our DFT code, r²SCAN+D4 single point (18 atoms, 288 k-points): 55 s on 16 vCPUs (Intel Xeon)"}, {"method": "r²SCAN+rVV10", "program": "our DFT code", "values": {"volume": 18.54, "a": 6.602, "b": 4.623, "c": 11.162, "β": 101.55}, "minus_measured": {"volume": 0.19, "a": 0.025, "b": 0.013, "c": 0.04, "β": -0.04}, "volume_above_measured_percent": 1.0, "vCPU_hours": 0.66, "longest_run": "Our DFT code, r²SCAN+rVV10 relaxation (18 atoms, 120 k-points, 5 steps): 37 s on 16 vCPUs (AMD EPYC)"}, {"method": "r²SCAN-L", "program": "VASP 6.6.1", "values": {"volume": 19.26, "a": 6.669, "b": 4.682, "c": 11.333, "β": 101.52}, "minus_measured": {"volume": 0.91, "a": 0.092, "b": 0.072, "c": 0.211, "β": -0.07}, "volume_above_measured_percent": 5.0}, {"method": "SCAN", "program": "VASP 6.6.1", "values": {"volume": 18.35, "a": 6.534, "b": 4.639, "c": 11.116, "β": 101.32}, "minus_measured": {"volume": 0.0, "a": -0.043, "b": 0.029, "c": -0.006, "β": -0.27}, "volume_above_measured_percent": 0.0}], "hybrid functionals": [{"method": "B3LYP", "program": "our DFT code", "values": {"volume": 19.68, "a": 6.72, "b": 4.717, "c": 11.428, "β": 102.04}, "minus_measured": {"volume": 1.33, "a": 0.143, "b": 0.107, "c": 0.306, "β": 0.45}, "volume_above_measured_percent": 7.3, "vCPU_hours": 14, "longest_run": "Our DFT code, B3LYP relaxation (18 atoms, 36 k-points, 6 steps): 21 min on 16 vCPUs (AMD EPYC)"}, {"method": "HSE06", "program": "our DFT code", "values": {"volume": 18.5, "a": 6.598, "b": 4.623, "c": 11.154, "β": 101.85}, "minus_measured": {"volume": 0.15, "a": 0.021, "b": 0.013, "c": 0.032, "β": 0.26}, "volume_above_measured_percent": 0.8, "vCPU_hours": 11, "longest_run": "Our DFT code, HSE06 relaxation (18 atoms, 36 k-points, 5 steps): 11 min on 16 vCPUs (AMD EPYC)"}, {"method": "HSE06", "program": "VASP 6.6.1", "values": {"volume": 18.52, "a": 6.581, "b": 4.643, "c": 11.15, "β": 102.02}, "minus_measured": {"volume": 0.17, "a": 0.004, "b": 0.033, "c": 0.028, "β": 0.43}, "volume_above_measured_percent": 0.9}, {"method": "HSE06+D3", "program": "our DFT code", "values": {"volume": 17.77, "a": 6.537, "b": 4.542, "c": 11.006, "β": 101.76}, "minus_measured": {"volume": -0.58, "a": -0.04, "b": -0.068, "c": -0.116, "β": 0.17}, "volume_above_measured_percent": -3.2, "vCPU_hours": 9.1, "longest_run": "Our DFT code, HSE06+D3 relaxation (18 atoms, 36 k-points, 6 steps): 9.8 min on 16 vCPUs (AMD EPYC)"}, {"method": "HSEsol", "program": "our DFT code", "values": {"volume": 18.04, "a": 6.548, "b": 4.581, "c": 11.057, "β": 101.78}, "minus_measured": {"volume": -0.31, "a": -0.029, "b": -0.029, "c": -0.065, "β": 0.19}, "volume_above_measured_percent": -1.7, "vCPU_hours": 14, "longest_run": "Our DFT code, HSEsol relaxation (18 atoms, 36 k-points, 6 steps): 24 min on 16 vCPUs (Intel Xeon)"}, {"method": "PBE0", "program": "our DFT code", "values": {"volume": 18.51, "a": 6.605, "b": 4.618, "c": 11.159, "β": 101.84}, "minus_measured": {"volume": 0.16, "a": 0.028, "b": 0.008, "c": 0.037, "β": 0.25}, "volume_above_measured_percent": 0.9, "vCPU_hours": 16, "longest_run": "Our DFT code, PBE0 relaxation (18 atoms, 36 k-points, 5 steps): 14 min on 16 vCPUs (AMD EPYC)"}, {"method": "r²SCAN0", "program": "our DFT code", "values": {"volume": 18.31, "a": 6.578, "b": 4.601, "c": 11.131, "β": 101.89}, "minus_measured": {"volume": -0.04, "a": 0.001, "b": -0.009, "c": 0.009, "β": 0.3}, "volume_above_measured_percent": -0.2, "vCPU_hours": 16, "longest_run": "Our DFT code, r²SCAN0 relaxation (18 atoms, 36 k-points, 6 steps): 14 min on 16 vCPUs (AMD EPYC)"}, {"method": "r²SCANh", "program": "our DFT code", "values": {"volume": 18.58, "a": 6.603, "b": 4.626, "c": 11.185, "β": 101.81}, "minus_measured": {"volume": 0.23, "a": 0.026, "b": 0.016, "c": 0.063, "β": 0.22}, "volume_above_measured_percent": 1.2, "vCPU_hours": 12, "longest_run": "Our DFT code, r²SCANh relaxation (18 atoms, 36 k-points, 5 steps): 13 min on 16 vCPUs (AMD EPYC)"}]}, "without_a_value": [{"methods": ["r²SCAN in ABINIT"], "why": "It gave no result. Our own script stopped ABINIT's run of band energies, because its log had been silent for 30 minutes. But ABINIT logs only the first k-point of such a run, so it was probably still working. That is listed as an error, though the stop was ours."}]}